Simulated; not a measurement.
{"formula": "Th3N4", "space_group": "R-3m", "property": "cell", "units": {"volume": "Å³ per atom", "a": "Å", "c": "Å"}, "notes": ["The measured volume is a single paper's, mostly at room temperature, and other papers' can differ from it by 1 or 2%.", "A calculated cell leaves out zero-point and thermal expansion, unless its method names them.", "The starting structure is a measured one from the Crystallography Open Database, with 7 atoms in the primitive cell.", "A method without structure_from relaxed the crystal itself. Its time sums all of its runs on this crystal, with any search of magnetic orders. A method with structure_from starts from that ground state, whose runs its time leaves out, and so does one with relaxed_again_from, which then relaxes the crystal by its own method. Runs on elements and free atoms, which many crystals share, are mostly left out too. Machines differ, so like runs' times can differ severalfold. K-points are counted before symmetry."], "measured": [{"quantity": "volume", "value": 16.96, "conditions": "at an unlisted temperature", "source": "Bowman and Arnold, Acta Crystallographica B 27, 243, 1971; COD 2107066"}, {"quantity": "a", "value": 3.875, "conditions": "at an unlisted temperature", "source": "Bowman and Arnold, Acta Crystallographica B 27, 243, 1971; COD 2107066"}, {"quantity": "c", "value": 27.39, "conditions": "at an unlisted temperature", "source": "Bowman and Arnold, Acta Crystallographica B 27, 243, 1971; COD 2107066"}], "calculated": {"learned potentials": [{"method": "MACE-MPA-0 (a learned potential that was trained on PBE), at its own relaxed structure and not DFT's", "program": "UPET 0.3.1; MACE 0.3.16; ASE 3.30", "calculation": "a look by learned potentials", "values": {"volume": 17.08}, "minus_measured": {"volume": 0.12}, "vCPU_hours": 0.22, "longest_run": "The learned potentials MACE-MPA-0, PET-MAD, PET-OMat and PET-OMATPES, relaxation in each (28 atoms): 31 s on 4 vCPUs (Intel Xeon)", "time_is_shared_with": ["PET-MAD", "PET-OMATPES", "PET-OMat"]}, {"method": "PET-MAD (a learned potential that was trained on r²SCAN), at its own relaxed structure and not DFT's", "program": "UPET 0.3.1; MACE 0.3.16; ASE 3.30", "calculation": "a look by learned potentials", "values": {"volume": 16.64}, "minus_measured": {"volume": -0.32}, "vCPU_hours": 0.22, "longest_run": "The learned potentials MACE-MPA-0, PET-MAD, PET-OMat and PET-OMATPES, relaxation in each (28 atoms): 31 s on 4 vCPUs (Intel Xeon)", "time_is_shared_with": ["PET-OMATPES", "PET-OMat", "MACE-MPA-0"]}, {"method": "PET-OMat (a learned potential that was trained on PBE), at its own relaxed structure and not DFT's", "program": "UPET 0.3.1; MACE 0.3.16; ASE 3.30", "calculation": "a look by learned potentials", "values": {"volume": 17.07}, "minus_measured": {"volume": 0.11}, "vCPU_hours": 0.22, "longest_run": "The learned potentials MACE-MPA-0, PET-MAD, PET-OMat and PET-OMATPES, relaxation in each (28 atoms): 31 s on 4 vCPUs (Intel Xeon)", "time_is_shared_with": ["PET-MAD", "PET-OMATPES", "MACE-MPA-0"]}, {"method": "PET-OMATPES (a learned potential that was trained on r²SCAN), at its own relaxed structure and not DFT's", "program": "UPET 0.3.1; MACE 0.3.16; ASE 3.30", "calculation": "a look by learned potentials", "values": {"volume": 17.02}, "minus_measured": {"volume": 0.06}, "vCPU_hours": 0.22, "longest_run": "The learned potentials MACE-MPA-0, PET-MAD, PET-OMat and PET-OMATPES, relaxation in each (28 atoms): 31 s on 4 vCPUs (Intel Xeon)", "time_is_shared_with": ["PET-MAD", "PET-OMat", "MACE-MPA-0"]}], "the local density approximation": [{"method": "LDA", "program": "our DFT code", "values": {"volume": 16.19, "a": 3.838, "c": 26.653}, "minus_measured": {"volume": -0.77, "a": -0.037, "c": -0.737}, "volume_above_measured_percent": -4.5, "vCPU_hours": 0.033, "longest_run": "Our DFT code, LDA single point with band energies (7 atoms, 100 k-points, bands at 81 k-points): 10 s on 4 vCPUs (AMD EPYC)"}], "GGAs": [{"method": "AM05", "program": "VASP 6.6.1", "values": {"volume": 16.52, "a": 3.854, "c": 26.963}, "minus_measured": {"volume": -0.44, "a": -0.021, "c": -0.427}, "volume_above_measured_percent": -2.6}, {"method": "BLYP", "program": "our DFT code", "values": {"volume": 17.81, "a": 3.913, "c": 28.208}, "minus_measured": {"volume": 0.85, "a": 0.038, "c": 0.818}, "volume_above_measured_percent": 5.0, "vCPU_hours": 0.047, "longest_run": "Our DFT code, BLYP single point with band energies (7 atoms, 100 k-points, bands at 61 k-points): 11 s on 4 vCPUs (AMD EPYC)"}, {"method": "PBE", "program": "VASP 6.6.1", "values": {"volume": 17.08, "a": 3.881, "c": 27.496}, "minus_measured": {"volume": 0.12, "a": 0.006, "c": 0.106}, "volume_above_measured_percent": 0.7}, {"method": "PBE", "program": "our DFT code", "values": {"volume": 17.05, "a": 3.879, "c": 27.477}, "minus_measured": {"volume": 0.09, "a": 0.004, "c": 0.087}, "volume_above_measured_percent": 0.5, "vCPU_hours": 0.046, "longest_run": "Our DFT code, PBE single point with band energies (7 atoms, 100 k-points, bands at 61 k-points): 10 s on 4 vCPUs (AMD EPYC)"}, {"method": "PBEsol", "program": "our DFT code", "values": {"volume": 16.48, "a": 3.854, "c": 26.914}, "minus_measured": {"volume": -0.48, "a": -0.021, "c": -0.476}, "volume_above_measured_percent": -2.8, "vCPU_hours": 0.041, "longest_run": "Our DFT code, PBEsol single point with band energies (7 atoms, 100 k-points, bands at 81 k-points): 12 s on 4 vCPUs (AMD EPYC)"}, {"method": "PBEsol", "program": "VASP 6.6.1", "values": {"volume": 16.53, "a": 3.856, "c": 26.953}, "minus_measured": {"volume": -0.43, "a": -0.019, "c": -0.437}, "volume_above_measured_percent": -2.5}, {"method": "revPBE", "program": "our DFT code", "values": {"volume": 17.27, "a": 3.889, "c": 27.693}, "minus_measured": {"volume": 0.31, "a": 0.014, "c": 0.303}, "volume_above_measured_percent": 1.8, "vCPU_hours": 0.048, "longest_run": "Our DFT code, revPBE single point with band energies (7 atoms, 100 k-points, bands at 61 k-points): 11 s on 4 vCPUs (AMD EPYC)"}, {"method": "RPBE", "program": "our DFT code", "values": {"volume": 17.36, "a": 3.893, "c": 27.773}, "minus_measured": {"volume": 0.4, "a": 0.018, "c": 0.383}, "volume_above_measured_percent": 2.3, "vCPU_hours": 0.046, "longest_run": "Our DFT code, RPBE single point with band energies (7 atoms, 100 k-points, bands at 61 k-points): 10 s on 4 vCPUs (AMD EPYC)"}], "GGAs with dispersion forces": [{"method": "BEEF-vdW", "program": "VASP 6.6.1", "values": {"volume": 17.2, "a": 3.884, "c": 27.641}, "minus_measured": {"volume": 0.24, "a": 0.009, "c": 0.251}, "volume_above_measured_percent": 1.4}, {"method": "optB86b-vdW", "program": "VASP 6.6.1", "values": {"volume": 16.81, "a": 3.874, "c": 27.156}, "minus_measured": {"volume": -0.15, "a": -0.001, "c": -0.234}, "volume_above_measured_percent": -0.9}, {"method": "optB88-vdW", "program": "VASP 6.6.1", "values": {"volume": 17.06, "a": 3.884, "c": 27.422}, "minus_measured": {"volume": 0.1, "a": 0.009, "c": 0.032}, "volume_above_measured_percent": 0.6}, {"method": "rev-vdW-DF2", "program": "VASP 6.6.1", "values": {"volume": 16.84, "a": 3.875, "c": 27.196}, "minus_measured": {"volume": -0.12, "a": 0.0, "c": -0.194}, "volume_above_measured_percent": -0.7}, {"method": "rVV10", "program": "VASP 6.6.1", "values": {"volume": 17.53, "a": 3.908, "c": 27.833}, "minus_measured": {"volume": 0.57, "a": 0.033, "c": 0.443}, "volume_above_measured_percent": 3.3}, {"method": "vdW-DF-cx", "program": "VASP 6.6.1", "values": {"volume": 16.62, "a": 3.867, "c": 26.953}, "minus_measured": {"volume": -0.34, "a": -0.008, "c": -0.437}, "volume_above_measured_percent": -2.0}, {"method": "vdW-DF2", "program": "VASP 6.6.1", "values": {"volume": 18.27, "a": 3.945, "c": 28.468}, "minus_measured": {"volume": 1.31, "a": 0.07, "c": 1.078}, "volume_above_measured_percent": 7.7}, {"method": "vdW-DF3-opt2", "program": "VASP 6.6.1", "values": {"volume": 16.78, "a": 3.872, "c": 27.136}, "minus_measured": {"volume": -0.18, "a": -0.003, "c": -0.254}, "volume_above_measured_percent": -1.1}], "meta-GGAs": [{"method": "LAK", "program": "VASP 6.6.1", "values": {"volume": 17.51, "a": 3.891, "c": 28.036}, "minus_measured": {"volume": 0.55, "a": 0.016, "c": 0.646}, "volume_above_measured_percent": 3.2}, {"method": "MS2", "program": "VASP 6.6.1", "values": {"volume": 16.59, "a": 3.856, "c": 27.057}, "minus_measured": {"volume": -0.37, "a": -0.019, "c": -0.333}, "volume_above_measured_percent": -2.2}, {"method": "OFR2", "program": "VASP 6.6.1", "values": {"volume": 16.64, "a": 3.857, "c": 27.12}, "minus_measured": {"volume": -0.32, "a": -0.018, "c": -0.27}, "volume_above_measured_percent": -1.9}, {"method": "revTPSS", "program": "VASP 6.6.1", "values": {"volume": 16.82, "a": 3.88, "c": 27.085}, "minus_measured": {"volume": -0.14, "a": 0.005, "c": -0.305}, "volume_above_measured_percent": -0.9}, {"method": "r²SCAN", "program": "our DFT code", "values": {"volume": 17.0, "a": 3.874, "c": 27.468}, "minus_measured": {"volume": 0.04, "a": -0.001, "c": 0.078}, "volume_above_measured_percent": 0.2, "vCPU_hours": 0.059, "longest_run": "Our DFT code, r²SCAN relaxation (7 atoms, 100 k-points, 7 steps): 10 s on 4 vCPUs (AMD EPYC)"}, {"method": "r²SCAN", "program": "VASP 6.6.1", "values": {"volume": 17.01, "a": 3.875, "c": 27.472}, "minus_measured": {"volume": 0.05, "a": 0.0, "c": 0.082}, "volume_above_measured_percent": 0.3}, {"method": "r²SCAN+D4", "program": "our DFT code", "values": {"volume": 16.86, "a": 3.867, "c": 27.329}, "minus_measured": {"volume": -0.1, "a": -0.008, "c": -0.061}, "volume_above_measured_percent": -0.6, "vCPU_hours": 0.052, "longest_run": "Our DFT code, r²SCAN+D4 single point with band energies (7 atoms, 100 k-points, bands at 61 k-points): 12 s on 4 vCPUs (AMD EPYC)"}, {"method": "r²SCAN+rVV10", "program": "our DFT code", "values": {"volume": 16.83, "a": 3.868, "c": 27.27}, "minus_measured": {"volume": -0.13, "a": -0.007, "c": -0.12}, "volume_above_measured_percent": -0.8, "vCPU_hours": 0.059, "longest_run": "Our DFT code, r²SCAN+rVV10 single point with band energies (7 atoms, 100 k-points, bands at 61 k-points): 11 s on 4 vCPUs (AMD EPYC)"}, {"method": "r²SCAN-L", "program": "VASP 6.6.1", "values": {"volume": 17.02, "a": 3.876, "c": 27.471}, "minus_measured": {"volume": 0.06, "a": 0.001, "c": 0.081}, "volume_above_measured_percent": 0.3}, {"method": "SCAN", "program": "VASP 6.6.1", "values": {"volume": 16.88, "a": 3.867, "c": 27.365}, "minus_measured": {"volume": -0.08, "a": -0.008, "c": -0.025}, "volume_above_measured_percent": -0.5}], "hybrid functionals": [{"method": "B3LYP", "program": "our DFT code", "values": {"volume": 17.46, "a": 3.887, "c": 28.026}, "minus_measured": {"volume": 0.5, "a": 0.012, "c": 0.636}, "volume_above_measured_percent": 3.0, "vCPU_hours": 0.33, "longest_run": "Our DFT code, B3LYP relaxation (7 atoms, 49 k-points, 7 steps): 37 s on 16 vCPUs (Intel Xeon)"}, {"method": "HSE06", "program": "our DFT code", "values": {"volume": 16.79, "a": 3.856, "c": 27.387}, "minus_measured": {"volume": -0.17, "a": -0.019, "c": -0.003}, "volume_above_measured_percent": -1.0, "vCPU_hours": 0.2, "longest_run": "Our DFT code, HSE06 single point with band energies (7 atoms, 100 k-points, bands at 2 k-points): 12 s on 16 vCPUs (AMD EPYC)"}, {"method": "HSE06", "program": "VASP 6.6.1", "values": {"volume": 16.8, "a": 3.859, "c": 27.358}, "minus_measured": {"volume": -0.16, "a": -0.016, "c": -0.032}, "volume_above_measured_percent": -0.9}, {"method": "HSE06+D3", "program": "our DFT code", "values": {"volume": 16.27, "a": 3.834, "c": 26.846}, "minus_measured": {"volume": -0.69, "a": -0.041, "c": -0.544}, "volume_above_measured_percent": -4.1, "vCPU_hours": 0.26, "longest_run": "Our DFT code, HSE06+D3 relaxation (7 atoms, 49 k-points, 7 steps): 41 s on 16 vCPUs (Intel Xeon)"}, {"method": "HSEsol", "program": "our DFT code", "values": {"volume": 16.47, "a": 3.841, "c": 27.068}, "minus_measured": {"volume": -0.49, "a": -0.034, "c": -0.322}, "volume_above_measured_percent": -2.9, "vCPU_hours": 0.79, "longest_run": "Our DFT code, HSEsol relaxation (7 atoms, 49 k-points, 6 steps): 1.8 min on 16 vCPUs (AMD EPYC)"}, {"method": "PBE0", "program": "our DFT code", "values": {"volume": 16.82, "a": 3.857, "c": 27.41}, "minus_measured": {"volume": -0.14, "a": -0.018, "c": 0.02}, "volume_above_measured_percent": -0.9, "vCPU_hours": 0.23, "longest_run": "Our DFT code, PBE0 single point with band energies (7 atoms, 100 k-points, bands at 2 k-points): 18 s on 16 vCPUs (Intel Xeon)"}, {"method": "r²SCAN0", "program": "our DFT code", "values": {"volume": 16.85, "a": 3.858, "c": 27.456}, "minus_measured": {"volume": -0.11, "a": -0.017, "c": 0.066}, "volume_above_measured_percent": -0.6, "vCPU_hours": 0.35, "longest_run": "Our DFT code, r²SCAN0 relaxation (7 atoms, 49 k-points, 5 steps): 38 s on 16 vCPUs (Intel Xeon)"}, {"method": "r²SCANh", "program": "our DFT code", "values": {"volume": 16.94, "a": 3.867, "c": 27.466}, "minus_measured": {"volume": -0.02, "a": -0.008, "c": 0.076}, "volume_above_measured_percent": -0.1, "vCPU_hours": 0.21, "longest_run": "Our DFT code, r²SCANh relaxation (7 atoms, 49 k-points, 5 steps): 22 s on 16 vCPUs (AMD EPYC)"}]}, "without_a_value": [{"methods": ["revPBE+D3 in our DFT code"]}, {"methods": ["r²SCAN+D3 in our DFT code"]}, {"methods": ["r²SCAN in ABINIT"], "why": "Our set-up doesn't run it."}, {"methods": ["PBE+D3 in our DFT code"]}]}